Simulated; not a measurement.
{"formula": "Y2O3", "space_group": "Ia-3", "property": "heat capacity and entropy", "units": {"heat capacity": "J/(K·mol of atoms)", "standard entropy": "J/(K·mol of atoms)"}, "notes": ["A measured heat capacity is at constant pressure, and so tends to lie above one at constant volume. It also includes any share of the spins and of the conduction electrons.", "A measured entropy includes any share of the spins and of the conduction electrons, and what expansion adds, which a value at a fixed volume leaves out.", "The starting structure is a measured one from the Crystallography Open Database, with 40 atoms in the primitive cell.", "A method without structure_from relaxed the crystal itself. Its time sums all of its runs on this crystal, with any search of magnetic orders. A method with structure_from starts from that ground state, whose runs its time leaves out, and so does one with relaxed_again_from, which then relaxes the crystal by its own method. Runs on elements and free atoms, which many crystals share, are mostly left out too. Machines differ, so like runs' times can differ severalfold. K-points are counted before symmetry."], "measured": [{"quantity": "heat capacity", "value": 20.5, "conditions": "at 298 K", "source": "quoted by the CRC Handbook of Chemistry and Physics, 2000"}, {"quantity": "standard entropy", "value": 19.82, "conditions": "at 298 K", "source": "quoted by the CRC Handbook of Chemistry and Physics, 2000"}], "calculated": {"learned potentials": [{"method": "PET-MAD, quasi-harmonic to first order, at constant pressure, on a structure that the potential relaxed and DFT didn't, at 300 K", "program": "the learned potential PET-MAD", "relaxed_again_from": "r²SCAN", "calculation": "quasi-harmonic phonons in a learned potential", "values": {"heat capacity": 20.4}, "minus_measured": {"heat capacity": -0.1}, "vCPU_hours": 0.78, "longest_run": "The learned potential PET-MAD, relaxation, and quasi-harmonic phonons in supercells (40-atom unit cell): 2.8 min on 16 vCPUs (AMD EPYC)"}, {"method": "PET-OMAD, quasi-harmonic to first order, at constant pressure, on a structure that the potential relaxed and DFT didn't, at 300 K", "program": "the learned potential PET-OMAD", "relaxed_again_from": "r²SCAN", "calculation": "quasi-harmonic phonons in a learned potential", "values": {"heat capacity": 20.6}, "minus_measured": {"heat capacity": 0.1}, "vCPU_hours": 0.54, "longest_run": "The learned potential PET-OMAD, relaxation, and quasi-harmonic phonons in supercells (40-atom unit cell): 2.0 min on 16 vCPUs (AMD EPYC)"}, {"method": "PET-OMat, quasi-harmonic to first order, at constant pressure, on a structure that the potential relaxed and DFT didn't, at 300 K", "program": "the learned potential PET-OMat", "relaxed_again_from": "r²SCAN", "calculation": "quasi-harmonic phonons in a learned potential", "values": {"heat capacity": 20.7}, "minus_measured": {"heat capacity": 0.2}, "vCPU_hours": 0.62, "longest_run": "The learned potential PET-OMat, relaxation, and quasi-harmonic phonons in supercells (40-atom unit cell): 2.3 min on 16 vCPUs (AMD EPYC)"}], "GGAs": [{"method": "PBEsol, quasi-harmonic to first order, at constant pressure, with the electrons' part, if any, at 300 K, on the crystal relaxed again in that", "program": "The DFT code; the learned potential PET-OMAD; the learned potential PET-MAD; the learned potential PET-OMat", "relaxed_again_from": "r²SCAN", "calculation": "quasi-harmonic phonons", "notes": ["Learned potentials only chose its wavevectors and screened its stability."], "values": {"heat capacity": 20.5}, "minus_measured": {"heat capacity": 0.0}, "vCPU_hours": 4.6, "longest_run": "PBEsol single point (80 atoms, 12 k-points): 75 s on 16 vCPUs (Intel Xeon)"}], "meta-GGAs": [{"method": "r²SCAN, quasi-harmonic to first order, at constant pressure, with the electrons' part, if any, at 300 K", "program": "The DFT code; the learned potential PET-OMAD; the learned potential PET-MAD; the learned potential PET-OMat", "structure_from": "r²SCAN", "calculation": "quasi-harmonic phonons", "notes": ["Learned potentials only chose its wavevectors and screened its stability."], "values": {"heat capacity": 20.4}, "minus_measured": {"heat capacity": -0.1}, "vCPU_hours": 5.7, "longest_run": "r²SCAN single point (80 atoms, 12 k-points): 1.7 min on 16 vCPUs (Intel Xeon)"}]}}